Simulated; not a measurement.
{"formula": "Ba2NiWO6", "space_group": "Fm-3m", "property": "cell", "units": {"volume": "Å³ per atom", "a": "Å"}, "notes": ["The measured volume is a single paper's, mostly at room temperature, and other papers' can differ from it by 1 or 2%.", "A calculated cell leaves out zero-point and thermal expansion, unless its method names them.", "The starting structure is a measured one from the Crystallography Open Database, with 10 atoms in the primitive cell.", "The ground states with a U are in r²SCAN+U (U = 2.4 eV on Ni and 3 eV on W) and PBE+U (U = 6.2 eV on Ni and 6.2 eV on W).", "Each ground state has the lowest of a few collinear magnetic orders, which needn't be the real crystal's.", "A method without structure_from relaxed the crystal itself. Its time sums all of its runs on this crystal, with any search of magnetic orders. A method with structure_from starts from that ground state, whose runs its time leaves out, and so does one with relaxed_again_from, which then relaxes the crystal by its own method. Runs on elements and free atoms, which many crystals share, are mostly left out too. Machines differ, so like runs' times can differ severalfold. K-points are counted before symmetry."], "measured": [{"quantity": "volume", "value": 13.11, "conditions": "at an unlisted temperature", "source": "Nomura and Kawakubo, Journal of the Physical Society of Japan 17, 1771, 1962; COD 1541639"}, {"quantity": "a", "value": 8.064, "conditions": "at an unlisted temperature", "source": "Nomura and Kawakubo, Journal of the Physical Society of Japan 17, 1771, 1962; COD 1541639"}], "calculated": {"the local density approximation": [{"method": "LDA", "program": "our DFT code", "values": {"volume": 12.41, "a": 7.917}, "minus_measured": {"volume": -0.7, "a": -0.147}, "volume_above_measured_percent": -5.4, "magnetic_order": "antiferromagnetic", "vCPU_hours": 0.24, "longest_run": "Our DFT code, LDA single point (20 atoms, 196 k-points, spin-polarised): 33 s on 4 vCPUs (Intel Xeon)"}], "GGAs": [{"method": "AM05", "program": "VASP 6.6.1", "values": {"volume": 12.88, "a": 8.016}, "minus_measured": {"volume": -0.23, "a": -0.048}, "volume_above_measured_percent": -1.8, "magnetic_order": "antiferromagnetic"}, {"method": "BLYP", "program": "our DFT code", "values": {"volume": 14.0, "a": 8.242}, "minus_measured": {"volume": 0.89, "a": 0.178}, "volume_above_measured_percent": 6.8, "magnetic_order": "antiferromagnetic", "vCPU_hours": 0.38, "longest_run": "Our DFT code, BLYP single point (20 atoms, 196 k-points, spin-polarised): 70 s on 4 vCPUs (Intel Xeon)"}, {"method": "PBE", "program": "our DFT code", "values": {"volume": 13.43, "a": 8.128}, "minus_measured": {"volume": 0.32, "a": 0.064}, "volume_above_measured_percent": 2.4, "magnetic_order": "antiferromagnetic", "vCPU_hours": 0.3, "longest_run": "Our DFT code, PBE single point (20 atoms, 196 k-points, spin-polarised): 70 s on 4 vCPUs (Intel Xeon)"}, {"method": "PBEsol", "program": "our DFT code", "values": {"volume": 12.81, "a": 8.003}, "minus_measured": {"volume": -0.3, "a": -0.061}, "volume_above_measured_percent": -2.3, "magnetic_order": "antiferromagnetic", "vCPU_hours": 0.37, "longest_run": "Our DFT code, PBEsol single point (20 atoms, 196 k-points, spin-polarised): 59 s on 4 vCPUs (Intel Xeon)"}, {"method": "revPBE", "program": "our DFT code", "values": {"volume": 13.76, "a": 8.195}, "minus_measured": {"volume": 0.65, "a": 0.131}, "volume_above_measured_percent": 5.0, "magnetic_order": "antiferromagnetic", "vCPU_hours": 0.33, "longest_run": "Our DFT code, revPBE single point (20 atoms, 196 k-points, spin-polarised): 70 s on 4 vCPUs (Intel Xeon)"}, {"method": "RPBE", "program": "our DFT code", "values": {"volume": 13.89, "a": 8.221}, "minus_measured": {"volume": 0.78, "a": 0.157}, "volume_above_measured_percent": 6.0, "magnetic_order": "antiferromagnetic", "vCPU_hours": 0.27, "longest_run": "Our DFT code, RPBE single point (20 atoms, 196 k-points, spin-polarised): 32 s on 4 vCPUs (Intel Xeon)"}], "GGAs with dispersion forces": [{"method": "BEEF-vdW", "program": "VASP 6.6.1", "values": {"volume": 13.64, "a": 8.172}, "minus_measured": {"volume": 0.53, "a": 0.108}, "volume_above_measured_percent": 4.1, "magnetic_order": "antiferromagnetic"}, {"method": "optB86b-vdW", "program": "VASP 6.6.1", "values": {"volume": 13.1, "a": 8.062}, "minus_measured": {"volume": -0.01, "a": -0.002}, "volume_above_measured_percent": -0.1, "magnetic_order": "antiferromagnetic"}, {"method": "optB88-vdW", "program": "VASP 6.6.1", "values": {"volume": 13.26, "a": 8.095}, "minus_measured": {"volume": 0.15, "a": 0.031}, "volume_above_measured_percent": 1.1, "magnetic_order": "antiferromagnetic"}, {"method": "PBE+D3", "program": "our DFT code", "values": {"volume": 13.14, "a": 8.07}, "minus_measured": {"volume": 0.03, "a": 0.006}, "volume_above_measured_percent": 0.2, "magnetic_order": "antiferromagnetic", "vCPU_hours": 0.29, "longest_run": "Our DFT code, PBE+D3 single point (20 atoms, 196 k-points, spin-polarised): 69 s on 4 vCPUs (Intel Xeon)"}, {"method": "rev-vdW-DF2", "program": "VASP 6.6.1", "values": {"volume": 13.12, "a": 8.067}, "minus_measured": {"volume": 0.01, "a": 0.003}, "volume_above_measured_percent": 0.1, "magnetic_order": "antiferromagnetic"}, {"method": "revPBE+D3", "program": "our DFT code", "values": {"volume": 13.2, "a": 8.082}, "minus_measured": {"volume": 0.09, "a": 0.018}, "volume_above_measured_percent": 0.7, "magnetic_order": "antiferromagnetic", "vCPU_hours": 0.28, "longest_run": "Our DFT code, revPBE+D3 single point (20 atoms, 196 k-points, spin-polarised): 32 s on 4 vCPUs (Intel Xeon)"}, {"method": "rVV10", "program": "VASP 6.6.1", "values": {"volume": 13.55, "a": 8.153}, "minus_measured": {"volume": 0.44, "a": 0.089}, "volume_above_measured_percent": 3.4, "magnetic_order": "antiferromagnetic"}, {"method": "vdW-DF-cx", "program": "VASP 6.6.1", "values": {"volume": 12.92, "a": 8.026}, "minus_measured": {"volume": -0.19, "a": -0.038}, "volume_above_measured_percent": -1.4, "magnetic_order": "antiferromagnetic"}, {"method": "vdW-DF2", "program": "VASP 6.6.1", "values": {"volume": 14.27, "a": 8.295}, "minus_measured": {"volume": 1.16, "a": 0.231}, "volume_above_measured_percent": 8.9, "magnetic_order": "antiferromagnetic"}, {"method": "vdW-DF3-opt2", "program": "VASP 6.6.1", "values": {"volume": 13.06, "a": 8.053}, "minus_measured": {"volume": -0.05, "a": -0.011}, "volume_above_measured_percent": -0.4, "magnetic_order": "antiferromagnetic"}], "meta-GGAs": [{"method": "LAK", "program": "VASP 6.6.1", "values": {"volume": 13.58, "a": 8.159}, "minus_measured": {"volume": 0.47, "a": 0.095}, "volume_above_measured_percent": 3.6, "magnetic_order": "antiferromagnetic"}, {"method": "MS2", "program": "VASP 6.6.1", "values": {"volume": 13.03, "a": 8.048}, "minus_measured": {"volume": -0.08, "a": -0.016}, "volume_above_measured_percent": -0.6, "magnetic_order": "antiferromagnetic"}, {"method": "revTPSS", "program": "VASP 6.6.1", "values": {"volume": 13.08, "a": 8.057}, "minus_measured": {"volume": -0.03, "a": -0.007}, "volume_above_measured_percent": -0.3, "magnetic_order": "antiferromagnetic"}, {"method": "r²SCAN", "program": "our DFT code", "values": {"volume": 13.14, "a": 8.07}, "minus_measured": {"volume": 0.03, "a": 0.006}, "volume_above_measured_percent": 0.2, "magnetic_order": "antiferromagnetic", "vCPU_hours": 0.4, "longest_run": "Our DFT code, r²SCAN single point (20 atoms, 256 k-points, spin-polarised): 21 s on 16 vCPUs (AMD EPYC)"}, {"method": "r²SCAN", "program": "VASP 6.6.1", "values": {"volume": 13.16, "a": 8.073}, "minus_measured": {"volume": 0.05, "a": 0.009}, "volume_above_measured_percent": 0.3, "magnetic_order": "antiferromagnetic"}, {"method": "r²SCAN+D3", "program": "our DFT code", "values": {"volume": 13.01, "a": 8.044}, "minus_measured": {"volume": -0.1, "a": -0.02}, "volume_above_measured_percent": -0.7, "magnetic_order": "antiferromagnetic", "vCPU_hours": 0.4, "longest_run": "Our DFT code, r²SCAN+D3 single point with band energies (20 atoms, 256 k-points, bands at 58 k-points, spin-polarised): 23 s on 16 vCPUs (AMD EPYC)"}, {"method": "r²SCAN+D4", "program": "our DFT code", "values": {"volume": 13.05, "a": 8.052}, "minus_measured": {"volume": -0.06, "a": -0.012}, "volume_above_measured_percent": -0.5, "magnetic_order": "antiferromagnetic", "vCPU_hours": 0.39, "longest_run": "Our DFT code, r²SCAN+D4 single point with band energies (20 atoms, 256 k-points, bands at 11 k-points, spin-polarised): 21 s on 16 vCPUs (AMD EPYC)"}, {"method": "r²SCAN+rVV10", "program": "our DFT code", "values": {"volume": 12.99, "a": 8.039}, "minus_measured": {"volume": -0.12, "a": -0.025}, "volume_above_measured_percent": -0.9, "magnetic_order": "antiferromagnetic", "vCPU_hours": 0.32, "longest_run": "Our DFT code, r²SCAN+rVV10 single point (20 atoms, 32 k-points, spin-polarised, light settings): 23 s on 4 vCPUs (Intel Xeon)"}], "functionals with a Hubbard U": [{"method": "PBE+U", "program": "our DFT code", "values": {"volume": 13.63, "a": 8.169}, "minus_measured": {"volume": 0.52, "a": 0.105}, "volume_above_measured_percent": 3.9, "magnetic_order": "antiferromagnetic", "vCPU_hours": 0.28, "longest_run": "Our DFT code, PBE+U single point with band energies (20 atoms, 256 k-points, bands at 30 k-points, spin-polarised): 19 s on 16 vCPUs (AMD EPYC)"}, {"method": "r²SCAN+U", "program": "our DFT code", "values": {"volume": 13.22, "a": 8.087}, "minus_measured": {"volume": 0.11, "a": 0.023}, "volume_above_measured_percent": 0.9, "magnetic_order": "antiferromagnetic", "vCPU_hours": 0.34, "longest_run": "Our DFT code, r²SCAN+U single point with band energies (20 atoms, 256 k-points, bands at 33 k-points, spin-polarised): 22 s on 16 vCPUs (AMD EPYC)"}], "hybrid functionals": [{"method": "B3LYP", "program": "our DFT code", "values": {"volume": 13.59, "a": 8.162}, "minus_measured": {"volume": 0.48, "a": 0.098}, "volume_above_measured_percent": 3.7, "magnetic_order": "antiferromagnetic", "vCPU_hours": 1.7, "longest_run": "Our DFT code, B3LYP relaxation (20 atoms, 16 k-points, spin-polarised, 5 steps): 69 s on 16 vCPUs (AMD EPYC)"}, {"method": "HSE06", "program": "our DFT code", "values": {"volume": 13.12, "a": 8.066}, "minus_measured": {"volume": 0.01, "a": 0.002}, "volume_above_measured_percent": 0.1, "magnetic_order": "antiferromagnetic", "vCPU_hours": 1.4, "longest_run": "Our DFT code, HSE06 relaxation (20 atoms, 16 k-points, spin-polarised, 5 steps): 46 s on 16 vCPUs (AMD EPYC)"}, {"method": "HSE06+D3", "program": "our DFT code", "values": {"volume": 12.75, "a": 7.99}, "minus_measured": {"volume": -0.36, "a": -0.074}, "volume_above_measured_percent": -2.7, "magnetic_order": "antiferromagnetic", "vCPU_hours": 1.4, "longest_run": "Our DFT code, HSE06+D3 relaxation (20 atoms, 16 k-points, spin-polarised, 5 steps): 49 s on 16 vCPUs (AMD EPYC)"}, {"method": "HSEsol", "program": "our DFT code", "values": {"volume": 12.72, "a": 7.984}, "minus_measured": {"volume": -0.39, "a": -0.08}, "volume_above_measured_percent": -3.0, "magnetic_order": "antiferromagnetic", "vCPU_hours": 2.5, "longest_run": "Our DFT code, HSEsol relaxation (20 atoms, 16 k-points, spin-polarised, 5 steps): 2.4 min on 16 vCPUs (AMD EPYC)"}, {"method": "PBE0", "program": "our DFT code", "values": {"volume": 13.12, "a": 8.065}, "minus_measured": {"volume": 0.01, "a": 0.001}, "volume_above_measured_percent": 0.0, "magnetic_order": "antiferromagnetic", "vCPU_hours": 1.5, "longest_run": "Our DFT code, PBE0 relaxation (20 atoms, 16 k-points, spin-polarised, 5 steps): 64 s on 16 vCPUs (AMD EPYC)"}, {"method": "r²SCAN0", "program": "our DFT code", "values": {"volume": 12.99, "a": 8.04}, "minus_measured": {"volume": -0.12, "a": -0.024}, "volume_above_measured_percent": -0.9, "magnetic_order": "antiferromagnetic", "vCPU_hours": 1.6, "longest_run": "Our DFT code, r²SCAN0 single point with band energies (20 atoms, 25 k-points, bands at 4 k-points, spin-polarised): 69 s on 16 vCPUs (AMD EPYC)"}, {"method": "r²SCANh", "program": "our DFT code", "values": {"volume": 13.08, "a": 8.058}, "minus_measured": {"volume": -0.03, "a": -0.006}, "volume_above_measured_percent": -0.2, "magnetic_order": "antiferromagnetic", "vCPU_hours": 1.4, "longest_run": "Our DFT code, r²SCANh single point (20 atoms, 16 k-points, spin-polarised): 62 s on 16 vCPUs (AMD EPYC)"}]}, "without_a_value": [{"methods": ["SCAN in VASP"], "why": "Our set-up doesn't run it."}, {"methods": ["OFR2 in VASP"], "why": "Our set-up doesn't run it."}]}